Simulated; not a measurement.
{"formula": "FeSi2", "space_group": "Cmce", "property": "magnetic order and moments", "units": {}, "notes": ["The measured volume is a single paper's, mostly at room temperature, and other papers' can differ from it by 1 or 2%.", "The starting structure is a measured one from the Crystallography Open Database, with 24 atoms in the primitive cell.", "Each ground state has the lowest of a few collinear magnetic orders, which needn't be the real crystal's.", "A method without structure_from relaxed the crystal itself. Its time sums all of its runs on this crystal, with any search of magnetic orders. A method with structure_from starts from that ground state, whose runs its time leaves out, and so does one with relaxed_again_from, which then relaxes the crystal by its own method. Runs on elements and free atoms, which many crystals share, are mostly left out too. Machines differ, so like runs' times can differ severalfold. K-points are counted before symmetry."], "measured": [{"quantity": "magnetic order", "value": "none", "conditions": "on a bulk sample", "source": "quoted by Yang et al., Nanoscale Research Letters, 2020"}], "calculated": {"the local density approximation": [{"method": "LDA, among collinear orders", "program": "our DFT code", "values": {"magnetic order": "none"}, "volume_above_measured_percent": -5.0, "vCPU_hours": 0.13, "longest_run": "Our DFT code, LDA single point (24 atoms, 128 k-points): 13 s on 4 vCPUs (AMD EPYC)"}], "GGAs": [{"method": "AM05, among collinear orders", "program": "VASP 6.6.1", "values": {"magnetic order": "none"}, "volume_above_measured_percent": -3.5}, {"method": "BLYP, among collinear orders", "program": "our DFT code", "values": {"magnetic order": "none"}, "volume_above_measured_percent": 4.3, "vCPU_hours": 0.16, "longest_run": "Our DFT code, BLYP single point with band energies (24 atoms, 72 k-points, bands at 102 k-points): 15 s on 16 vCPUs (AMD EPYC)"}, {"method": "PBE, among collinear orders", "program": "our DFT code", "values": {"magnetic order": "none"}, "volume_above_measured_percent": -0.4, "vCPU_hours": 0.15, "longest_run": "Our DFT code, PBE single point with band energies (24 atoms, 72 k-points, bands at 102 k-points): 17 s on 16 vCPUs (AMD EPYC)"}, {"method": "PBEsol, among collinear orders", "program": "our DFT code", "values": {"magnetic order": "none"}, "volume_above_measured_percent": -3.0, "vCPU_hours": 0.14, "longest_run": "Our DFT code, PBEsol single point (24 atoms, 36 k-points, spin-polarised): 13 s on 4 vCPUs (AMD EPYC)"}, {"method": "revPBE, among collinear orders", "program": "our DFT code", "values": {"magnetic order": "none"}, "volume_above_measured_percent": 0.9, "vCPU_hours": 0.15, "longest_run": "Our DFT code, revPBE single point with band energies (24 atoms, 72 k-points, bands at 102 k-points): 16 s on 16 vCPUs (AMD EPYC)"}, {"method": "RPBE, among collinear orders", "program": "our DFT code", "values": {"magnetic order": "none"}, "volume_above_measured_percent": 1.3, "vCPU_hours": 0.16, "longest_run": "Our DFT code, RPBE single point with band energies (24 atoms, 72 k-points, bands at 102 k-points): 16 s on 16 vCPUs (AMD EPYC)"}], "GGAs with dispersion forces": [{"method": "BEEF-vdW, among collinear orders", "program": "VASP 6.6.1", "values": {"magnetic order": "none"}, "volume_above_measured_percent": -0.7}, {"method": "optB86b-vdW, among collinear orders", "program": "VASP 6.6.1", "values": {"magnetic order": "none"}, "volume_above_measured_percent": -1.1}, {"method": "optB88-vdW, among collinear orders", "program": "VASP 6.6.1", "values": {"magnetic order": "none"}, "volume_above_measured_percent": 0.5}, {"method": "PBE+D3, among collinear orders", "program": "our DFT code", "values": {"magnetic order": "none"}, "volume_above_measured_percent": -3.5, "vCPU_hours": 0.17, "longest_run": "Our DFT code, PBE+D3 single point with band energies (24 atoms, 72 k-points, bands at 102 k-points): 21 s on 16 vCPUs (Intel Xeon)"}, {"method": "rev-vdW-DF2, among collinear orders", "program": "VASP 6.6.1", "values": {"magnetic order": "none"}, "volume_above_measured_percent": -1.0}, {"method": "revPBE+D3, among collinear orders", "program": "our DFT code", "values": {"magnetic order": "none"}, "volume_above_measured_percent": -5.2, "vCPU_hours": 0.16, "longest_run": "Our DFT code, revPBE+D3 single point with band energies (24 atoms, 72 k-points, bands at 102 k-points): 16 s on 16 vCPUs (Intel Xeon)"}, {"method": "rVV10, among collinear orders", "program": "VASP 6.6.1", "values": {"magnetic order": "none"}, "volume_above_measured_percent": 1.2}, {"method": "vdW-DF-cx, among collinear orders", "program": "VASP 6.6.1", "values": {"magnetic order": "none"}, "volume_above_measured_percent": -2.0}, {"method": "vdW-DF2, among collinear orders", "program": "VASP 6.6.1", "values": {"magnetic order": "none"}, "volume_above_measured_percent": 5.9}, {"method": "vdW-DF3-opt2, among collinear orders", "program": "VASP 6.6.1", "values": {"magnetic order": "none"}, "volume_above_measured_percent": -1.3}], "meta-GGAs": [{"method": "LAK, among collinear orders", "program": "VASP 6.6.1", "values": {"magnetic order": "none"}, "volume_above_measured_percent": -1.4}, {"method": "MS2, among collinear orders", "program": "VASP 6.6.1", "values": {"magnetic order": "none"}, "volume_above_measured_percent": -2.8}, {"method": "OFR2, among collinear orders", "program": "VASP 6.6.1", "values": {"magnetic order": "none"}, "volume_above_measured_percent": -2.5}, {"method": "revTPSS, among collinear orders", "program": "VASP 6.6.1", "values": {"magnetic order": "none"}, "volume_above_measured_percent": -3.7}, {"method": "r²SCAN+D3, among collinear orders", "program": "our DFT code", "values": {"magnetic order": "none"}, "volume_above_measured_percent": -4.0, "vCPU_hours": 0.21, "longest_run": "Our DFT code, r²SCAN+D3 single point (24 atoms, 36 k-points, spin-polarised): 18 s on 4 vCPUs (AMD EPYC)"}, {"method": "r²SCAN+D4, among collinear orders", "program": "our DFT code", "values": {"magnetic order": "none"}, "volume_above_measured_percent": -3.5, "vCPU_hours": 0.21, "longest_run": "Our DFT code, r²SCAN+D4 single point (24 atoms, 36 k-points, spin-polarised): 18 s on 4 vCPUs (AMD EPYC)"}, {"method": "r²SCAN+rVV10, among collinear orders", "program": "our DFT code", "values": {"magnetic order": "none"}, "volume_above_measured_percent": -3.0, "vCPU_hours": 0.25, "longest_run": "Our DFT code, r²SCAN+rVV10 single point (24 atoms, 36 k-points, spin-polarised): 19 s on 4 vCPUs (AMD EPYC)"}, {"method": "r²SCAN, among collinear orders", "program": "our DFT code", "values": {"magnetic order": "none"}, "volume_above_measured_percent": -2.6, "vCPU_hours": 0.19, "longest_run": "Our DFT code, r²SCAN single point (24 atoms, 128 k-points): 75 s on 4 vCPUs (AMD EPYC 7571)"}, {"method": "r²SCAN, among collinear orders", "program": "VASP 6.6.1", "values": {"magnetic order": "none"}, "volume_above_measured_percent": -2.7}], "hybrid functionals": [{"method": "B3LYP, among a few collinear orders from r²SCAN's search", "program": "our DFT code", "values": {"magnetic order": "none"}, "volume_above_measured_percent": -0.3, "vCPU_hours": 3.8, "longest_run": "Our DFT code, B3LYP single point (24 atoms, 32 k-points, spin-polarised): 6.9 min on 16 vCPUs (AMD EPYC)"}, {"method": "HSE06+D3, among a few collinear orders from r²SCAN's search", "program": "our DFT code", "values": {"magnetic order": "none"}, "volume_above_measured_percent": -7.3, "vCPU_hours": 8.2, "longest_run": "Our DFT code, HSE06+D3 single point (24 atoms, 32 k-points, spin-polarised): 8.2 min on 16 vCPUs (AMD EPYC)"}, {"method": "HSE06, among a few collinear orders from r²SCAN's search", "program": "our DFT code", "values": {"magnetic order": "none"}, "volume_above_measured_percent": -3.9, "vCPU_hours": 6.3, "longest_run": "Our DFT code, HSE06 single point (24 atoms, 32 k-points, spin-polarised): 6.7 min on 16 vCPUs (AMD EPYC)"}, {"method": "HSEsol, among a few collinear orders from r²SCAN's search", "program": "our DFT code", "values": {"magnetic order": "none"}, "volume_above_measured_percent": -5.6, "vCPU_hours": 4.6, "longest_run": "Our DFT code, HSEsol relaxation (24 atoms, 32 k-points, 5 steps): 5.5 min on 16 vCPUs (AMD EPYC)"}, {"method": "PBE0, among a few collinear orders from r²SCAN's search", "program": "our DFT code", "values": {"magnetic order": "none"}, "volume_above_measured_percent": -4.1, "vCPU_hours": 9.6, "longest_run": "Our DFT code, PBE0 relaxation (24 atoms, 32 k-points, spin-polarised, 8 steps): 12 min on 16 vCPUs (Intel Xeon)"}, {"method": "r²SCAN0, among a few collinear orders from r²SCAN's search", "program": "our DFT code", "qualified_as": {"magnetic order": "its energy against the other sort of order wasn't established"}, "values": {"magnetic order": "ferrimagnetic"}, "volume_above_measured_percent": -1.8, "vCPU_hours": 9.3, "longest_run": "Our DFT code, r²SCAN0 relaxation (24 atoms, 32 k-points, spin-polarised, 5 steps): 11 min on 16 vCPUs (AMD EPYC)"}, {"method": "r²SCANh, among a few collinear orders from r²SCAN's search", "program": "our DFT code", "values": {"magnetic order": "none"}, "volume_above_measured_percent": -3.8, "vCPU_hours": 3.2, "longest_run": "Our DFT code, r²SCANh single point, with its SCF unconverged (24 atoms, 32 k-points, spin-polarised): 3.8 min on 16 vCPUs (AMD EPYC)"}]}, "without_a_value": [{"methods": ["SCAN in VASP"], "why": "Our set-up doesn't run it."}, {"methods": ["PBE+U in our DFT code"], "why": "Our set-up doesn't run it: PBE+U's Hubbard U and elements' energies were fitted to oxides, and don't hold in an alloy."}]}